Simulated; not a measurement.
{"formula": "EuOs4Sb12", "space_group": "Im-3", "property": "magnetic order and moments", "units": {}, "notes": ["A real order can be non-collinear, or repeat over a longer distance than any of the few arrangements that are calculated.", "The starting structure is a calculated one from the Materials Project, with 17 atoms in the primitive cell.", "Each ground state has the lowest of a few collinear magnetic orders, which needn't be the real crystal's.", "A method without structure_from relaxed the crystal itself. Its time sums all of its runs on this crystal, with any search of magnetic orders. A method with structure_from starts from that ground state, whose runs its time leaves out, and so does one with relaxed_again_from, which then relaxes the crystal by its own method. Runs on elements and free atoms, which many crystals share, are mostly left out too. Machines differ, so like runs' times can differ severalfold. K-points are counted before symmetry."], "measured": [{"quantity": "magnetic order", "value": "ferromagnetic", "conditions": "by magnetisation measurements, on a single crystal, at low temperature", "source": "Bauer et al., Journal of Physics: Condensed Matter, 2004"}], "calculated": {"the local density approximation": [{"method": "LDA, among collinear orders", "program": "our DFT code", "values": {"magnetic order": "ferromagnetic"}, "vCPU_hours": 0.57, "longest_run": "Our DFT code, LDA single point (34 atoms, 64 k-points, spin-polarised, light settings): 37 s on 16 vCPUs (AMD EPYC)"}], "GGAs": [{"method": "BLYP, among collinear orders", "program": "our DFT code", "values": {"magnetic order": "ferromagnetic"}, "vCPU_hours": 1.1, "longest_run": "Our DFT code, BLYP single point (34 atoms, 64 k-points, spin-polarised, light settings): 92 s on 16 vCPUs (AMD EPYC)"}, {"method": "PBE, among collinear orders", "program": "our DFT code", "values": {"magnetic order": "ferromagnetic"}, "vCPU_hours": 0.99, "longest_run": "Our DFT code, PBE single point (68 atoms, 32 k-points, spin-polarised, light settings): 81 s on 16 vCPUs (AMD EPYC)"}, {"method": "PBEsol, among collinear orders", "program": "our DFT code", "values": {"magnetic order": "ferromagnetic"}, "vCPU_hours": 1.1, "longest_run": "Our DFT code, PBEsol single point (68 atoms, 32 k-points, spin-polarised, light settings): 1.7 min on 16 vCPUs (Intel Xeon)"}, {"method": "revPBE, among collinear orders", "program": "our DFT code", "values": {"magnetic order": "ferromagnetic"}, "vCPU_hours": 1.1, "longest_run": "Our DFT code, revPBE single point (68 atoms, 32 k-points, spin-polarised, light settings): 81 s on 16 vCPUs (AMD EPYC)"}, {"method": "RPBE, among collinear orders", "program": "our DFT code", "values": {"magnetic order": "ferromagnetic"}, "vCPU_hours": 1.1, "longest_run": "Our DFT code, RPBE single point (68 atoms, 32 k-points, spin-polarised, light settings): 1.8 min on 16 vCPUs (AMD EPYC)"}], "GGAs with dispersion forces": [{"method": "PBE+D3, among collinear orders", "program": "our DFT code", "values": {"magnetic order": "ferromagnetic"}, "vCPU_hours": 0.62, "longest_run": "Our DFT code, PBE+D3 single point (34 atoms, 64 k-points, spin-polarised, light settings): 35 s on 16 vCPUs (AMD EPYC)"}, {"method": "revPBE+D3, among collinear orders", "program": "our DFT code", "values": {"magnetic order": "ferromagnetic"}, "vCPU_hours": 0.69, "longest_run": "Our DFT code, revPBE+D3 single point (34 atoms, 64 k-points, spin-polarised, light settings): 51 s on 16 vCPUs (AMD EPYC)"}], "meta-GGAs": [{"method": "LAK, among collinear orders", "program": "VASP 6.6.1", "values": {"magnetic order": "ferromagnetic"}}, {"method": "r²SCAN+D3, among collinear orders", "program": "our DFT code", "values": {"magnetic order": "ferromagnetic"}, "vCPU_hours": 2.7, "longest_run": "Our DFT code, r²SCAN+D3 single point (68 atoms, 64 k-points, spin-polarised): 3.6 min on 16 vCPUs (AMD EPYC)"}, {"method": "r²SCAN+D4, among collinear orders", "program": "our DFT code", "values": {"magnetic order": "ferromagnetic"}, "vCPU_hours": 2.5, "longest_run": "Our DFT code, r²SCAN+D4 single point (68 atoms, 64 k-points, spin-polarised): 3.8 min on 16 vCPUs (AMD EPYC)"}, {"method": "r²SCAN+rVV10, among collinear orders", "program": "our DFT code", "values": {"magnetic order": "ferromagnetic"}, "vCPU_hours": 3.6, "longest_run": "Our DFT code, r²SCAN+rVV10 single point (68 atoms, 64 k-points, spin-polarised): 6.0 min on 16 vCPUs (AMD EPYC)"}, {"method": "r²SCAN, among collinear orders", "program": "our DFT code", "values": {"magnetic order": "ferromagnetic"}, "vCPU_hours": 2.7, "longest_run": "Our DFT code, r²SCAN single point (68 atoms, 64 k-points, spin-polarised): 3.3 min on 16 vCPUs (AMD EPYC)"}], "hybrid functionals": [{"method": "B3LYP, among a few collinear orders from r²SCAN's search", "program": "our DFT code", "qualified_as": {"magnetic order": "undecided"}, "values": {"magnetic order": "antiferromagnetic"}, "vCPU_hours": 15, "longest_run": "Our DFT code, B3LYP single point (34 atoms, 2×2×2 k-mesh, spin-polarised): 6.2 min on 32 vCPUs (AMD EPYC)"}, {"method": "HSE06+D3, among a few collinear orders from r²SCAN's search", "program": "our DFT code", "qualified_as": {"magnetic order": "undecided"}, "values": {"magnetic order": "antiferromagnetic"}, "vCPU_hours": 18, "longest_run": "Our DFT code, HSE06 single point with band energies (34 atoms, 2×2×2 k-mesh, bands at 5 k-points, spin-polarised): 13 min on 32 vCPUs (AMD EPYC)"}, {"method": "HSE06, among a few collinear orders from r²SCAN's search", "program": "our DFT code", "values": {"magnetic order": "antiferromagnetic"}, "vCPU_hours": 22, "longest_run": "Our DFT code, HSE06 single point with band energies (34 atoms, 2×2×2 k-mesh, bands at 6 k-points, spin-polarised): 14 min on 32 vCPUs (AMD EPYC)"}, {"method": "HSEsol, among a few collinear orders from r²SCAN's search", "program": "our DFT code", "values": {"magnetic order": "antiferromagnetic"}, "vCPU_hours": 32, "longest_run": "Our DFT code, HSEsol single point with band energies (34 atoms, 2×2×2 k-mesh, bands at 6 k-points, spin-polarised): 13 min on 32 vCPUs (AMD EPYC)"}, {"method": "PBE0, among a few collinear orders from r²SCAN's search", "program": "our DFT code", "qualified_as": {"magnetic order": "undecided"}, "values": {"magnetic order": "antiferromagnetic"}, "vCPU_hours": 14, "longest_run": "Our DFT code, PBE0 single point (34 atoms, 2×2×2 k-mesh, spin-polarised): 6.3 min on 32 vCPUs (AMD EPYC)"}, {"method": "r²SCAN0, among a few collinear orders from r²SCAN's search", "program": "our DFT code", "qualified_as": {"magnetic order": "undecided"}, "values": {"magnetic order": "antiferromagnetic"}, "vCPU_hours": 19, "longest_run": "Our DFT code, r²SCAN0 single point (17 atoms, 2×2×2 k-mesh, spin-polarised): 6.9 min on 16 vCPUs (Intel Xeon)"}, {"method": "r²SCANh, among a few collinear orders from r²SCAN's search", "program": "our DFT code", "values": {"magnetic order": "antiferromagnetic"}, "vCPU_hours": 16, "longest_run": "Our DFT code, r²SCANh single point (34 atoms, 2×2×2 k-mesh, spin-polarised): 6.3 min on 32 vCPUs (AMD EPYC)"}]}, "without_a_value": [{"methods": ["SCAN in VASP"], "why": "Our set-up doesn't run it."}, {"methods": ["AM05 in VASP", "BEEF-vdW in VASP", "vdW-DF2 in VASP", "rev-vdW-DF2 in VASP", "optB86b-vdW in VASP", "optB88-vdW in VASP", "vdW-DF-cx in VASP", "vdW-DF3-opt2 in VASP", "rVV10 in VASP", "r²SCAN in VASP"], "why": "It gave no result. The electrons did not reach self-consistency."}, {"methods": ["revTPSS in VASP"], "why": "Our set-up doesn't run it."}, {"methods": ["MS2 in VASP"], "why": "Our set-up doesn't run it."}, {"methods": ["OFR2 in VASP"], "why": "Our set-up doesn't run it."}]}